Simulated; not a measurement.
{"formula": "PbSe", "space_group": "Fm-3m", "property": "stiffness", "units": {"bulk modulus": "GPa", "isotropic shear modulus": "GPa", "elastic constant C₁₁": "GPa", "elastic constant C₁₂": "GPa", "elastic constant C₄₄": "GPa", "hardness": "GPa"}, "notes": ["Crystals usually soften as they warm, so a modulus that is measured at room temperature tends to lie below the true one at 0 K.", "A hardness depends on the load, and on the sample's defects and grain size.", "Where a quantity has two measured values, the differences are from the first that is of the same thing as the calculation.", "The starting structure is a measured one from the Crystallography Open Database, with 2 atoms in the primitive cell.", "A method without structure_from relaxed the crystal itself. Its time sums all of its runs on this crystal, with any search of magnetic orders. A method with structure_from starts from that ground state, whose runs its time leaves out, and so does one with relaxed_again_from, which then relaxes the crystal by its own method. Runs on elements and free atoms, which many crystals share, are mostly left out too. Machines differ, so like runs' times can differ severalfold. K-points are counted before symmetry."], "measured": [{"quantity": "bulk modulus", "value": 47.9, "conditions": "at 298 K, by neutron diffraction under pressure, on a powder", "source": "Knight et al., 2022"}, {"quantity": "bulk modulus", "value": 54.1, "conditions": "at 300 K", "source": "quoted by Zhang et al., Physical Review B, 2009"}, {"quantity": "isotropic shear modulus", "value": 26.2, "source": "quoted by Toher et al., arXiv:1611.05714, 2016"}, {"quantity": "isotropic Poisson's ratio", "value": 0.291, "source": "quoted by Toher et al., arXiv:1611.05714, 2016"}, {"quantity": "elastic constant C₁₁", "value": 123.7, "conditions": "at 300 K", "source": "quoted by Zhang et al., Physical Review B, 2009"}, {"quantity": "elastic constant C₁₂", "value": 19.3, "conditions": "at 300 K", "source": "quoted by Zhang et al., Physical Review B, 2009"}, {"quantity": "elastic constant C₄₄", "value": 15.9, "conditions": "at 300 K", "source": "quoted by Zhang et al., Physical Review B, 2009"}, {"quantity": "hardness", "value": 0.44, "conditions": "a Vickers hardness, under about 2 N, by indentation, on a polycrystal", "source": "Schmidt, thesis, 2014"}], "calculated": {"learned potentials": [{"method": "PET-OMAD, Reuss's bound at 300 K, on a structure that the potential relaxed and DFT didn't", "program": "the learned potential PET-OMAD", "relaxed_again_from": "r²SCAN+rVV10", "calculation": "quasi-harmonic phonons in a learned potential", "values": {"bulk modulus": 44.2}, "details": {"bulk modulus": "and 47.9 at 0 K without vibrations"}, "minus_measured": {"bulk modulus": -3.7}, "vCPU_hours": 0.047, "longest_run": "The learned potential PET-OMAD, relaxation, and quasi-harmonic phonons in supercells (2-atom unit cell): 31 s on 4 vCPUs (AMD EPYC)"}, {"method": "PET-OMat, Reuss's bound at 300 K, on a structure that the potential relaxed and DFT didn't", "program": "the learned potential PET-OMat", "relaxed_again_from": "r²SCAN+rVV10", "calculation": "quasi-harmonic phonons in a learned potential", "values": {"bulk modulus": 42.9}, "details": {"bulk modulus": "and 45.6 at 0 K without vibrations"}, "minus_measured": {"bulk modulus": -5.0}, "vCPU_hours": 0.047, "longest_run": "The learned potential PET-OMat, relaxation, and quasi-harmonic phonons in supercells (2-atom unit cell): 31 s on 4 vCPUs (AMD EPYC)"}], "the local density approximation": [{"method": "LDA", "program": "our DFT code", "structure_from": "LDA", "calculation": "small strains", "values": {"bulk modulus": 58.0, "isotropic shear modulus": 30.5, "isotropic Poisson's ratio": 0.276, "elastic constant C₁₁": 151, "elastic constant C₁₂": 11.3, "elastic constant C₄₄": 16.2}, "minus_measured": {"bulk modulus": 10.1, "isotropic shear modulus": 4.3, "isotropic Poisson's ratio": -0.015, "elastic constant C₁₁": 27, "elastic constant C₁₂": -8.0, "elastic constant C₄₄": 0.3}, "vCPU_hours": 0.0067, "longest_run": "Our DFT code, LDA relaxation in a fixed cell for the elastic constants (2 atoms, 1,024 k-points, 1 step): 3 s on 4 vCPUs (Intel Xeon)"}], "GGAs": [{"method": "AM05", "program": "VASP 6.6.1", "structure_from": "AM05", "calculation": "small strains", "values": {"bulk modulus": 51.6, "isotropic shear modulus": 29.8, "isotropic Poisson's ratio": 0.258, "elastic constant C₁₁": 132, "elastic constant C₁₂": 11.5, "elastic constant C₄₄": 17.8}, "minus_measured": {"bulk modulus": 3.7, "isotropic shear modulus": 3.6, "isotropic Poisson's ratio": -0.033, "elastic constant C₁₁": 8, "elastic constant C₁₂": -7.8, "elastic constant C₄₄": 1.9}}, {"method": "BLYP", "program": "our DFT code", "structure_from": "BLYP", "calculation": "small strains", "values": {"bulk modulus": 40.2, "isotropic shear modulus": 24.8, "isotropic Poisson's ratio": 0.244, "elastic constant C₁₁": 93.9, "elastic constant C₁₂": 13.3, "elastic constant C₄₄": 17.8}, "minus_measured": {"bulk modulus": -7.7, "isotropic shear modulus": -1.4, "isotropic Poisson's ratio": -0.047, "elastic constant C₁₁": -29.8, "elastic constant C₁₂": -6.0, "elastic constant C₄₄": 1.9}, "vCPU_hours": 0.0078, "longest_run": "Our DFT code, BLYP relaxation in a fixed cell for the elastic constants (2 atoms, 9×9×9 k-mesh, 1 step): 4 s on 4 vCPUs (Intel Xeon)"}, {"method": "PBE", "program": "our DFT code", "structure_from": "PBE", "calculation": "small strains", "values": {"bulk modulus": 47.0, "isotropic shear modulus": 27.3, "isotropic Poisson's ratio": 0.256, "elastic constant C₁₁": 116, "elastic constant C₁₂": 12.5, "elastic constant C₄₄": 17.3}, "minus_measured": {"bulk modulus": -0.9, "isotropic shear modulus": 1.1, "isotropic Poisson's ratio": -0.035, "elastic constant C₁₁": -8, "elastic constant C₁₂": -6.8, "elastic constant C₄₄": 1.4}, "vCPU_hours": 0.0078, "longest_run": "Our DFT code, PBE relaxation in a fixed cell for the elastic constants (2 atoms, 1,024 k-points, 1 step): 4 s on 4 vCPUs (Intel Xeon)"}, {"method": "PBEsol", "program": "our DFT code", "structure_from": "PBEsol", "calculation": "small strains", "values": {"bulk modulus": 53.9, "isotropic shear modulus": 30.0, "isotropic Poisson's ratio": 0.265, "elastic constant C₁₁": 139, "elastic constant C₁₂": 11.4, "elastic constant C₄₄": 17.1}, "minus_measured": {"bulk modulus": 6.0, "isotropic shear modulus": 3.8, "isotropic Poisson's ratio": -0.026, "elastic constant C₁₁": 15, "elastic constant C₁₂": -7.9, "elastic constant C₄₄": 1.2}, "vCPU_hours": 0.0067, "longest_run": "Our DFT code, PBEsol relaxation in a fixed cell for the elastic constants (2 atoms, 1,024 k-points, 1 step): 3 s on 4 vCPUs (Intel Xeon)"}, {"method": "PBEsol, Reuss's bound at 300 K, on the crystal relaxed again in that", "program": "Our DFT code; the learned potential PET-OMAD; the learned potential PET-MAD; the learned potential PET-OMat", "relaxed_again_from": "r²SCAN+rVV10", "calculation": "quasi-harmonic phonons", "notes": ["Learned potentials only chose its wavevectors and screened its stability."], "values": {"bulk modulus": 50.3}, "details": {"bulk modulus": "and 53.6 at 0 K without vibrations"}, "minus_measured": {"bulk modulus": 2.4}, "vCPU_hours": 4.7, "longest_run": "Our DFT code, PBEsol single point (12 atoms, 180 k-points): 73 s on 16 vCPUs (Intel Xeon)"}, {"method": "revPBE", "program": "our DFT code", "structure_from": "revPBE", "calculation": "small strains", "values": {"bulk modulus": 43.0, "isotropic shear modulus": 25.8, "isotropic Poisson's ratio": 0.25, "elastic constant C₁₁": 104, "elastic constant C₁₂": 12.3, "elastic constant C₄₄": 17.2}, "minus_measured": {"bulk modulus": -4.9, "isotropic shear modulus": -0.4, "isotropic Poisson's ratio": -0.041, "elastic constant C₁₁": -20, "elastic constant C₁₂": -7.0, "elastic constant C₄₄": 1.3}, "vCPU_hours": 0.0089, "longest_run": "Our DFT code, revPBE relaxation in a fixed cell for the elastic constants (2 atoms, 1,024 k-points, 1 step): 5 s on 4 vCPUs (Intel Xeon)"}, {"method": "RPBE", "program": "our DFT code", "structure_from": "RPBE", "calculation": "small strains", "values": {"bulk modulus": 41.4, "isotropic shear modulus": 25.2, "isotropic Poisson's ratio": 0.247, "elastic constant C₁₁": 100, "elastic constant C₁₂": 12.2, "elastic constant C₄₄": 17.1}, "minus_measured": {"bulk modulus": -6.5, "isotropic shear modulus": -1.0, "isotropic Poisson's ratio": -0.044, "elastic constant C₁₁": -24, "elastic constant C₁₂": -7.1, "elastic constant C₄₄": 1.2}, "vCPU_hours": 0.0078, "longest_run": "Our DFT code, RPBE relaxation in a fixed cell for the elastic constants (2 atoms, 9×9×9 k-mesh, 1 step): 4 s on 4 vCPUs (Intel Xeon)"}], "GGAs with dispersion forces": [{"method": "BEEF-vdW", "program": "VASP 6.6.1", "structure_from": "BEEF-vdW", "calculation": "small strains", "values": {"bulk modulus": 44.0, "isotropic shear modulus": 26.0, "isotropic Poisson's ratio": 0.253, "elastic constant C₁₁": 108, "elastic constant C₁₂": 11.8, "elastic constant C₄₄": 16.7}, "minus_measured": {"bulk modulus": -3.9, "isotropic shear modulus": -0.2, "isotropic Poisson's ratio": -0.038, "elastic constant C₁₁": -16, "elastic constant C₁₂": -7.5, "elastic constant C₄₄": 0.8}}, {"method": "optB86b-vdW", "program": "VASP 6.6.1", "structure_from": "optB86b-vdW", "calculation": "small strains", "values": {"bulk modulus": 51.9, "isotropic shear modulus": 28.9, "isotropic Poisson's ratio": 0.265, "elastic constant C₁₁": 134, "elastic constant C₁₂": 10.9, "elastic constant C₄₄": 16.5}, "minus_measured": {"bulk modulus": 4.0, "isotropic shear modulus": 2.7, "isotropic Poisson's ratio": -0.026, "elastic constant C₁₁": 10, "elastic constant C₁₂": -8.4, "elastic constant C₄₄": 0.6}}, {"method": "optB88-vdW", "program": "VASP 6.6.1", "structure_from": "optB88-vdW", "calculation": "small strains", "values": {"bulk modulus": 49.6, "isotropic shear modulus": 28.0, "isotropic Poisson's ratio": 0.262, "elastic constant C₁₁": 126, "elastic constant C₁₂": 11.6, "elastic constant C₄₄": 16.7}, "minus_measured": {"bulk modulus": 1.7, "isotropic shear modulus": 1.8, "isotropic Poisson's ratio": -0.029, "elastic constant C₁₁": 2, "elastic constant C₁₂": -7.7, "elastic constant C₄₄": 0.8}}, {"method": "PBE+D3", "program": "our DFT code", "structure_from": "PBE+D3", "calculation": "small strains", "values": {"bulk modulus": 51.7, "isotropic shear modulus": 29.6, "isotropic Poisson's ratio": 0.26, "elastic constant C₁₁": 136, "elastic constant C₁₂": 9.8, "elastic constant C₄₄": 16.9}, "minus_measured": {"bulk modulus": 3.8, "isotropic shear modulus": 3.4, "isotropic Poisson's ratio": -0.031, "elastic constant C₁₁": 12, "elastic constant C₁₂": -9.5, "elastic constant C₄₄": 1.0}, "vCPU_hours": 0.0067, "longest_run": "Our DFT code, PBE+D3 relaxation in a fixed cell for the elastic constants (2 atoms, 1,024 k-points, 1 step): 3 s on 4 vCPUs (Intel Xeon)"}, {"method": "rev-vdW-DF2", "program": "VASP 6.6.1", "structure_from": "rev-vdW-DF2", "calculation": "small strains", "values": {"bulk modulus": 50.8, "isotropic shear modulus": 28.7, "isotropic Poisson's ratio": 0.262, "elastic constant C₁₁": 131, "elastic constant C₁₂": 10.7, "elastic constant C₄₄": 16.7}, "minus_measured": {"bulk modulus": 2.9, "isotropic shear modulus": 2.5, "isotropic Poisson's ratio": -0.029, "elastic constant C₁₁": 7, "elastic constant C₁₂": -8.6, "elastic constant C₄₄": 0.8}}, {"method": "revPBE+D3", "program": "our DFT code", "structure_from": "revPBE+D3", "calculation": "small strains", "values": {"bulk modulus": 51.9, "isotropic shear modulus": 29.9, "isotropic Poisson's ratio": 0.259, "elastic constant C₁₁": 142, "elastic constant C₁₂": 7.0, "elastic constant C₄₄": 16.1}, "minus_measured": {"bulk modulus": 4.0, "isotropic shear modulus": 3.7, "isotropic Poisson's ratio": -0.032, "elastic constant C₁₁": 18, "elastic constant C₁₂": -12.3, "elastic constant C₄₄": 0.2}, "vCPU_hours": 0.0078, "longest_run": "Our DFT code, revPBE+D3 relaxation in a fixed cell for the elastic constants (2 atoms, 1,024 k-points, 1 step): 4 s on 4 vCPUs (Intel Xeon)"}, {"method": "rVV10", "program": "VASP 6.6.1", "structure_from": "rVV10", "calculation": "small strains", "values": {"bulk modulus": 48.9, "isotropic shear modulus": 27.3, "isotropic Poisson's ratio": 0.265, "elastic constant C₁₁": 121, "elastic constant C₁₂": 12.7, "elastic constant C₄₄": 16.5}, "minus_measured": {"bulk modulus": 1.0, "isotropic shear modulus": 1.1, "isotropic Poisson's ratio": -0.026, "elastic constant C₁₁": -3, "elastic constant C₁₂": -6.6, "elastic constant C₄₄": 0.6}}, {"method": "vdW-DF-cx", "program": "VASP 6.6.1", "structure_from": "vdW-DF-cx", "calculation": "small strains", "values": {"bulk modulus": 54.2, "isotropic shear modulus": 29.8, "isotropic Poisson's ratio": 0.268, "elastic constant C₁₁": 142, "elastic constant C₁₂": 10.3, "elastic constant C₄₄": 16.4}, "minus_measured": {"bulk modulus": 6.3, "isotropic shear modulus": 3.6, "isotropic Poisson's ratio": -0.023, "elastic constant C₁₁": 18, "elastic constant C₁₂": -9.0, "elastic constant C₄₄": 0.5}}, {"method": "vdW-DF2", "program": "VASP 6.6.1", "structure_from": "vdW-DF2", "calculation": "small strains", "values": {"bulk modulus": 40.3, "isotropic shear modulus": 23.8, "isotropic Poisson's ratio": 0.253, "elastic constant C₁₁": 96.1, "elastic constant C₁₂": 12.4, "elastic constant C₄₄": 16.0}, "minus_measured": {"bulk modulus": -7.6, "isotropic shear modulus": -2.4, "isotropic Poisson's ratio": -0.038, "elastic constant C₁₁": -27.6, "elastic constant C₁₂": -6.9, "elastic constant C₄₄": 0.1}}, {"method": "vdW-DF3-opt2", "program": "VASP 6.6.1", "structure_from": "vdW-DF3-opt2", "calculation": "small strains", "values": {"bulk modulus": 51.8, "isotropic shear modulus": 29.1, "isotropic Poisson's ratio": 0.263, "elastic constant C₁₁": 134, "elastic constant C₁₂": 10.7, "elastic constant C₄₄": 16.7}, "minus_measured": {"bulk modulus": 3.9, "isotropic shear modulus": 2.9, "isotropic Poisson's ratio": -0.028, "elastic constant C₁₁": 10, "elastic constant C₁₂": -8.6, "elastic constant C₄₄": 0.8}}], "meta-GGAs": [{"method": "LAK", "program": "VASP 6.6.1", "structure_from": "LAK", "calculation": "small strains", "values": {"bulk modulus": 45.5, "isotropic shear modulus": 26.7, "isotropic Poisson's ratio": 0.254, "elastic constant C₁₁": 106, "elastic constant C₁₂": 15.4, "elastic constant C₄₄": 18.6}, "minus_measured": {"bulk modulus": -2.4, "isotropic shear modulus": 0.5, "isotropic Poisson's ratio": -0.037, "elastic constant C₁₁": -18, "elastic constant C₁₂": -3.9, "elastic constant C₄₄": 2.7}}, {"method": "MS2", "program": "VASP 6.6.1", "structure_from": "MS2", "calculation": "small strains", "values": {"bulk modulus": 53.8, "isotropic shear modulus": 29.8, "isotropic Poisson's ratio": 0.266, "elastic constant C₁₁": 137, "elastic constant C₁₂": 12.0, "elastic constant C₄₄": 17.2}, "minus_measured": {"bulk modulus": 5.9, "isotropic shear modulus": 3.6, "isotropic Poisson's ratio": -0.025, "elastic constant C₁₁": 13, "elastic constant C₁₂": -7.3, "elastic constant C₄₄": 1.3}}, {"method": "OFR2", "program": "VASP 6.6.1", "structure_from": "OFR2", "calculation": "small strains", "values": {"bulk modulus": 55.2, "isotropic shear modulus": 30.8, "isotropic Poisson's ratio": 0.265, "elastic constant C₁₁": 141, "elastic constant C₁₂": 12.5, "elastic constant C₄₄": 17.9}, "minus_measured": {"bulk modulus": 7.3, "isotropic shear modulus": 4.6, "isotropic Poisson's ratio": -0.026, "elastic constant C₁₁": 17, "elastic constant C₁₂": -6.8, "elastic constant C₄₄": 2.0}}, {"method": "revTPSS", "program": "VASP 6.6.1", "structure_from": "revTPSS", "calculation": "small strains", "values": {"bulk modulus": 51.1, "isotropic shear modulus": 27.7, "isotropic Poisson's ratio": 0.27, "elastic constant C₁₁": 132, "elastic constant C₁₂": 10.8, "elastic constant C₄₄": 15.4}, "minus_measured": {"bulk modulus": 3.2, "isotropic shear modulus": 1.5, "isotropic Poisson's ratio": -0.021, "elastic constant C₁₁": 8, "elastic constant C₁₂": -8.5, "elastic constant C₄₄": -0.5}}, {"method": "r²SCAN", "program": "our DFT code", "structure_from": "r²SCAN", "calculation": "small strains", "values": {"bulk modulus": 51.7, "isotropic shear modulus": 29.6, "isotropic Poisson's ratio": 0.26, "elastic constant C₁₁": 128, "elastic constant C₁₂": 13.4, "elastic constant C₄₄": 18.3}, "minus_measured": {"bulk modulus": 3.8, "isotropic shear modulus": 3.4, "isotropic Poisson's ratio": -0.031, "elastic constant C₁₁": 4, "elastic constant C₁₂": -5.9, "elastic constant C₄₄": 2.4}, "vCPU_hours": 0.016, "longest_run": "Our DFT code, r²SCAN relaxation in a fixed cell for the elastic constants (2 atoms, 1,024 k-points, 1 step): 7 s on 4 vCPUs (Intel Xeon)"}, {"method": "r²SCAN", "program": "VASP 6.6.1", "structure_from": "r²SCAN", "calculation": "small strains", "values": {"bulk modulus": 51.7, "isotropic shear modulus": 29.5, "isotropic Poisson's ratio": 0.26, "elastic constant C₁₁": 129, "elastic constant C₁₂": 13.2, "elastic constant C₄₄": 18.2}, "minus_measured": {"bulk modulus": 3.8, "isotropic shear modulus": 3.3, "isotropic Poisson's ratio": -0.031, "elastic constant C₁₁": 5, "elastic constant C₁₂": -6.1, "elastic constant C₄₄": 2.3}}, {"method": "r²SCAN+D3", "program": "our DFT code", "structure_from": "r²SCAN+D3", "calculation": "small strains", "values": {"bulk modulus": 53.8, "isotropic shear modulus": 30.6, "isotropic Poisson's ratio": 0.261, "elastic constant C₁₁": 137, "elastic constant C₁₂": 12.1, "elastic constant C₄₄": 18.2}, "minus_measured": {"bulk modulus": 5.9, "isotropic shear modulus": 4.4, "isotropic Poisson's ratio": -0.03, "elastic constant C₁₁": 13, "elastic constant C₁₂": -7.2, "elastic constant C₄₄": 2.3}, "vCPU_hours": 0.02, "longest_run": "Our DFT code, r²SCAN+D3 relaxation in a fixed cell for the elastic constants (2 atoms, 1,024 k-points, 1 step): 9 s on 4 vCPUs (Intel Xeon)"}, {"method": "r²SCAN+D4", "program": "our DFT code", "structure_from": "r²SCAN+D4", "calculation": "small strains", "values": {"bulk modulus": 52.1, "isotropic shear modulus": 30.3, "isotropic Poisson's ratio": 0.257, "elastic constant C₁₁": 133, "elastic constant C₁₂": 11.5, "elastic constant C₄₄": 18.2}, "minus_measured": {"bulk modulus": 4.2, "isotropic shear modulus": 4.1, "isotropic Poisson's ratio": -0.034, "elastic constant C₁₁": 9, "elastic constant C₁₂": -7.8, "elastic constant C₄₄": 2.3}, "vCPU_hours": 0.03, "longest_run": "Our DFT code, r²SCAN+D4 relaxation in a fixed cell for the elastic constants (2 atoms, 1,024 k-points, 1 step): 11 s on 4 vCPUs (Intel Xeon)"}, {"method": "r²SCAN+rVV10", "program": "our DFT code", "structure_from": "r²SCAN+rVV10", "calculation": "small strains", "values": {"bulk modulus": 54.4, "isotropic shear modulus": 30.5, "isotropic Poisson's ratio": 0.264, "elastic constant C₁₁": 138, "elastic constant C₁₂": 12.4, "elastic constant C₄₄": 17.9}, "minus_measured": {"bulk modulus": 6.5, "isotropic shear modulus": 4.3, "isotropic Poisson's ratio": -0.027, "elastic constant C₁₁": 14, "elastic constant C₁₂": -6.9, "elastic constant C₄₄": 2.0}, "vCPU_hours": 0.02, "longest_run": "Our DFT code, r²SCAN+rVV10 relaxation in a fixed cell for the elastic constants (2 atoms, 1,024 k-points, 1 step): 9 s on 4 vCPUs (Intel Xeon)"}, {"method": "r²SCAN+rVV10, Reuss's bound at 300 K", "program": "Our DFT code; the learned potential PET-OMAD; the learned potential PET-MAD; the learned potential PET-OMat", "structure_from": "r²SCAN+rVV10", "calculation": "quasi-harmonic phonons", "notes": ["Learned potentials only chose its wavevectors and screened its stability."], "values": {"bulk modulus": 50.6}, "details": {"bulk modulus": "and 54.3 at 0 K without vibrations"}, "minus_measured": {"bulk modulus": 2.7}, "vCPU_hours": 22, "longest_run": "Our DFT code, r²SCAN+rVV10 single point (12 atoms, 160 k-points): 6.0 min on 16 vCPUs (Intel Xeon)"}, {"method": "SCAN", "program": "VASP 6.6.1", "structure_from": "SCAN", "calculation": "small strains", "values": {"bulk modulus": 52.8, "isotropic shear modulus": 29.8, "isotropic Poisson's ratio": 0.263, "elastic constant C₁₁": 131, "elastic constant C₁₂": 13.5, "elastic constant C₄₄": 18.1}, "minus_measured": {"bulk modulus": 4.9, "isotropic shear modulus": 3.6, "isotropic Poisson's ratio": -0.028, "elastic constant C₁₁": 7, "elastic constant C₁₂": -5.8, "elastic constant C₄₄": 2.2}}], "hybrid functionals": [{"method": "B3LYP", "program": "our DFT code", "structure_from": "B3LYP", "calculation": "small strains in a hybrid", "notes": ["Our DFT code strained the relaxed crystal in B3LYP. Its stresses are corrected for a coarse k-mesh by runs of r²SCAN."], "values": {"bulk modulus": 44.9, "isotropic shear modulus": 27.5, "isotropic Poisson's ratio": 0.246, "elastic constant C₁₁": 105, "elastic constant C₁₂": 14.7, "elastic constant C₄₄": 19.5}, "minus_measured": {"bulk modulus": -3.0, "isotropic shear modulus": 1.3, "isotropic Poisson's ratio": -0.045, "elastic constant C₁₁": -19, "elastic constant C₁₂": -4.6, "elastic constant C₄₄": 3.6}, "vCPU_hours": 0.11, "longest_run": "Our DFT code, B3LYP relaxation in a fixed cell for the elastic constants (2 atoms, 5×5×5 k-mesh, 1 step): 11 s on 16 vCPUs (AMD EPYC)"}, {"method": "HSE06", "program": "our DFT code", "structure_from": "HSE06", "calculation": "small strains in HSE06", "notes": ["Our DFT code strained the relaxed crystal in HSE06. Its stresses are corrected for a coarse k-mesh by runs of r²SCAN."], "values": {"bulk modulus": 51.3, "isotropic shear modulus": 30.1, "isotropic Poisson's ratio": 0.254, "elastic constant C₁₁": 128, "elastic constant C₁₂": 13.2, "elastic constant C₄₄": 19.0}, "minus_measured": {"bulk modulus": 3.4, "isotropic shear modulus": 3.9, "isotropic Poisson's ratio": -0.037, "elastic constant C₁₁": 4, "elastic constant C₁₂": -6.1, "elastic constant C₄₄": 3.1}, "vCPU_hours": 0.22, "longest_run": "Our DFT code, HSE06 relaxation in a fixed cell for the elastic constants (2 atoms, 5×5×5 k-mesh, 1 step): 33 s on 16 vCPUs (Intel Xeon)"}, {"method": "HSE06+D3", "program": "our DFT code", "structure_from": "HSE06+D3", "calculation": "small strains in HSE06", "notes": ["Our DFT code strained the relaxed crystal in HSE06+D3. Its stresses are corrected for a coarse k-mesh by runs of r²SCAN+rVV10."], "values": {"bulk modulus": 57.6, "isotropic shear modulus": 33.3, "isotropic Poisson's ratio": 0.258, "elastic constant C₁₁": 154, "elastic constant C₁₂": 9.3, "elastic constant C₄₄": 18.6}, "minus_measured": {"bulk modulus": 9.7, "isotropic shear modulus": 7.1, "isotropic Poisson's ratio": -0.033, "elastic constant C₁₁": 30, "elastic constant C₁₂": -10.0, "elastic constant C₄₄": 2.7}, "vCPU_hours": 0.31, "longest_run": "Our DFT code, r²SCAN+rVV10 relaxation in a fixed cell for the elastic constants (2 atoms, 19×19×19 k-mesh, 1 step): 36 s on 16 vCPUs (Intel Xeon)"}, {"method": "HSEsol", "program": "our DFT code", "structure_from": "HSEsol", "calculation": "small strains in a hybrid", "notes": ["Our DFT code strained the relaxed crystal in HSEsol. Its stresses are corrected for a coarse k-mesh by runs of r²SCAN."], "values": {"bulk modulus": 56.2, "isotropic shear modulus": 32.3, "isotropic Poisson's ratio": 0.259, "elastic constant C₁₁": 143, "elastic constant C₁₂": 12.7, "elastic constant C₄₄": 19.3}, "minus_measured": {"bulk modulus": 8.3, "isotropic shear modulus": 6.1, "isotropic Poisson's ratio": -0.032, "elastic constant C₁₁": 19, "elastic constant C₁₂": -6.6, "elastic constant C₄₄": 3.4}, "vCPU_hours": 0.094, "longest_run": "Our DFT code, HSEsol relaxation in a fixed cell for the elastic constants (2 atoms, 5×5×5 k-mesh, 1 step): 8 s on 16 vCPUs (Intel Xeon)"}, {"method": "PBE0", "program": "our DFT code", "structure_from": "PBE0", "calculation": "small strains in a hybrid", "notes": ["Our DFT code strained the relaxed crystal in PBE0. Its stresses are corrected for a coarse k-mesh by runs of r²SCAN."], "values": {"bulk modulus": 52.3, "isotropic shear modulus": 30.3, "isotropic Poisson's ratio": 0.257, "elastic constant C₁₁": 129, "elastic constant C₁₂": 13.7, "elastic constant C₄₄": 19.1}, "minus_measured": {"bulk modulus": 4.4, "isotropic shear modulus": 4.1, "isotropic Poisson's ratio": -0.034, "elastic constant C₁₁": 5, "elastic constant C₁₂": -5.6, "elastic constant C₄₄": 3.2}, "vCPU_hours": 0.086, "longest_run": "Our DFT code, r²SCAN relaxation in a fixed cell for the elastic constants (2 atoms, 1,024 k-points, 1 step): 9 s on 4 vCPUs (AMD EPYC)"}, {"method": "r²SCAN0", "program": "our DFT code", "structure_from": "r²SCAN0", "calculation": "small strains in a hybrid", "notes": ["Our DFT code strained the relaxed crystal in r²SCAN0. Its stresses are corrected for a coarse k-mesh by runs of r²SCAN."], "values": {"bulk modulus": 54.3, "isotropic shear modulus": 31.4, "isotropic Poisson's ratio": 0.258, "elastic constant C₁₁": 134, "elastic constant C₁₂": 14.4, "elastic constant C₄₄": 19.7}, "minus_measured": {"bulk modulus": 6.4, "isotropic shear modulus": 5.2, "isotropic Poisson's ratio": -0.033, "elastic constant C₁₁": 10, "elastic constant C₁₂": -4.9, "elastic constant C₄₄": 3.8}, "vCPU_hours": 0.2, "longest_run": "Our DFT code, r²SCAN0 relaxation in a fixed cell for the elastic constants (2 atoms, 5×5×5 k-mesh, 1 step): 20 s on 16 vCPUs (Intel Xeon)"}, {"method": "r²SCANh", "program": "our DFT code", "structure_from": "r²SCANh", "calculation": "small strains in a hybrid", "notes": ["Our DFT code strained the relaxed crystal in r²SCANh. Its stresses are corrected for a coarse k-mesh by runs of r²SCAN."], "values": {"bulk modulus": 53.0, "isotropic shear modulus": 30.4, "isotropic Poisson's ratio": 0.259, "elastic constant C₁₁": 131, "elastic constant C₁₂": 13.8, "elastic constant C₄₄": 18.9}, "minus_measured": {"bulk modulus": 5.1, "isotropic shear modulus": 4.2, "isotropic Poisson's ratio": -0.032, "elastic constant C₁₁": 7, "elastic constant C₁₂": -5.5, "elastic constant C₄₄": 3.0}, "vCPU_hours": 0.12, "longest_run": "Our DFT code, r²SCANh relaxation in a fixed cell for the elastic constants (2 atoms, 5×5×5 k-mesh, 1 step): 10 s on 16 vCPUs (AMD EPYC)"}], "the RPA": [{"method": "RPA", "program": "VASP 6.6.1; our DFT code", "structure_from": "r²SCAN+rVV10", "calculation": "the RPA on the bulk modulus", "uncertainty_of_the_calculation": {"bulk modulus": 3.3}, "values": {"bulk modulus": 55.7}, "minus_measured": {"bulk modulus": 7.8}}]}, "without_a_value": [{"methods": ["AFQMC on the volume"], "why": "It gave no result. Starting from PBEsol's orbitals, Hartree–Fock gives it a gap of only 0.8 eV on one k-mesh, and this set-up takes the RPA on its orbitals only from a gap of 2 eV."}, {"methods": ["quasi-harmonic phonons in a learned potential (potential: PET-MAD)"], "why": "It ran, and gave no value of this that we count."}]}